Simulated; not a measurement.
{"formula": "Ho", "space_group": "P6_3/mmc", "property": "magnetic order and moments", "units": {}, "notes": ["A real order can be non-collinear, or repeat over a longer distance than any of the few arrangements that are calculated.", "The measured volume is a single paper's, mostly at room temperature, and other papers' can differ from it by 1 or 2%.", "The starting structure is a measured one from the Crystallography Open Database, with 2 atoms in the primitive cell.", "Our PAW files hold the 4f electrons of Ho in the core, as those of a trivalent ion, so its 4f moments and levels are left out unless a method treats that shell by name.", "Each ground state has the lowest of a few collinear magnetic orders, which needn't be the real crystal's.", "A method without structure_from relaxed the crystal itself. Its time sums all of its runs on this crystal, with any search of magnetic orders. A method with structure_from starts from that ground state, whose runs its time leaves out, and so does one with relaxed_again_from, which then relaxes the crystal by its own method. Runs on elements and free atoms, which many crystals share, are mostly left out too. Machines differ, so like runs' times can differ severalfold. K-points are counted before symmetry."], "measured": [{"quantity": "magnetic order", "value": "ferromagnetic", "conditions": "in a commensurate conical pattern, at low temperature", "source": "quoted by Groitl et al., Scientific Reports, 2017", "remark": "The calculation holds the 4f electrons of Ho in the core, and so leaves out their moments."}], "calculated": {"the local density approximation": [{"method": "LDA, among collinear orders", "program": "our DFT code", "values": {"magnetic order": "none"}, "volume_above_measured_percent": -10.2, "vCPU_hours": 0.1, "longest_run": "Our DFT code, LDA relaxation (2 atoms, 4,332 k-points, 6 steps): 27 s on 4 vCPUs (Intel Xeon)"}], "GGAs": [{"method": "AM05, among collinear orders", "program": "VASP 6.6.1", "values": {"magnetic order": "none"}, "volume_above_measured_percent": -3.7}, {"method": "BLYP, among collinear orders", "program": "our DFT code", "values": {"magnetic order": "none"}, "volume_above_measured_percent": 3.8, "vCPU_hours": 0.074, "longest_run": "Our DFT code, BLYP single point (4 atoms, 576 k-points, spin-polarised, light settings): 18 s on 4 vCPUs (Intel Xeon)"}, {"method": "PBE, among collinear orders", "program": "our DFT code", "values": {"magnetic order": "none"}, "volume_above_measured_percent": 1.0, "vCPU_hours": 0.082, "longest_run": "Our DFT code, PBE single point (4 atoms, 576 k-points, spin-polarised, light settings): 14 s on 4 vCPUs (AMD EPYC)"}, {"method": "PBEsol, among collinear orders", "program": "our DFT code", "values": {"magnetic order": "none"}, "volume_above_measured_percent": -4.8, "vCPU_hours": 0.081, "longest_run": "Our DFT code, PBEsol relaxation (2 atoms, 4,332 k-points, 5 steps): 26 s on 4 vCPUs (Intel Xeon)"}, {"method": "revPBE, among collinear orders", "program": "our DFT code", "values": {"magnetic order": "none"}, "volume_above_measured_percent": 4.2, "vCPU_hours": 0.071, "longest_run": "Our DFT code, revPBE relaxation (2 atoms, 1,764 k-points, 6 steps): 19 s on 4 vCPUs (Intel Xeon)"}, {"method": "RPBE, among collinear orders", "program": "our DFT code", "values": {"magnetic order": "none"}, "volume_above_measured_percent": 5.4, "vCPU_hours": 0.082, "longest_run": "Our DFT code, RPBE single point (4 atoms, 576 k-points, spin-polarised, light settings): 20 s on 4 vCPUs (Intel Xeon)"}], "GGAs with dispersion forces": [{"method": "BEEF-vdW, among collinear orders", "program": "VASP 6.6.1", "values": {"magnetic order": "none"}, "volume_above_measured_percent": 0.3}, {"method": "optB86b-vdW, among collinear orders", "program": "VASP 6.6.1", "values": {"magnetic order": "none"}, "volume_above_measured_percent": -3.5}, {"method": "optB88-vdW, among collinear orders", "program": "VASP 6.6.1", "values": {"magnetic order": "none"}, "volume_above_measured_percent": -2.6}, {"method": "PBE+D3, among collinear orders", "program": "our DFT code", "values": {"magnetic order": "none"}, "volume_above_measured_percent": -3.4, "vCPU_hours": 0.07, "longest_run": "Our DFT code, PBE+D3 single point (4 atoms, 576 k-points, spin-polarised, light settings): 14 s on 4 vCPUs (AMD EPYC)"}, {"method": "rev-vdW-DF2, among collinear orders", "program": "VASP 6.6.1", "values": {"magnetic order": "none"}, "volume_above_measured_percent": -3.3}, {"method": "revPBE+D3, among collinear orders", "program": "our DFT code", "values": {"magnetic order": "none"}, "volume_above_measured_percent": -3.4, "vCPU_hours": 0.069, "longest_run": "Our DFT code, revPBE+D3 single point (4 atoms, 576 k-points, spin-polarised, light settings): 14 s on 4 vCPUs (AMD EPYC)"}, {"method": "rVV10, among collinear orders", "program": "VASP 6.6.1", "values": {"magnetic order": "none"}, "volume_above_measured_percent": 0.6}, {"method": "vdW-DF-cx, among collinear orders", "program": "VASP 6.6.1", "values": {"magnetic order": "none"}, "volume_above_measured_percent": -4.7}, {"method": "vdW-DF2, among collinear orders", "program": "VASP 6.6.1", "values": {"magnetic order": "none"}, "volume_above_measured_percent": 4.7}, {"method": "vdW-DF3-opt2, among collinear orders", "program": "VASP 6.6.1", "values": {"magnetic order": "none"}, "volume_above_measured_percent": -4.0}], "meta-GGAs": [{"method": "LAK, among collinear orders", "program": "VASP 6.6.1", "values": {"magnetic order": "ferromagnetic"}, "volume_above_measured_percent": 7.2}, {"method": "MS2, among collinear orders", "program": "VASP 6.6.1", "values": {"magnetic order": "none"}, "volume_above_measured_percent": -3.5}, {"method": "OFR2, among collinear orders", "program": "VASP 6.6.1", "values": {"magnetic order": "none"}, "volume_above_measured_percent": -1.7}, {"method": "revTPSS, among collinear orders", "program": "VASP 6.6.1", "values": {"magnetic order": "none"}, "volume_above_measured_percent": -3.4}, {"method": "r²SCAN+D3, among collinear orders", "program": "our DFT code", "qualified_as": {"magnetic order": "undecided"}, "values": {"magnetic order": "ferromagnetic"}, "volume_above_measured_percent": -0.3, "vCPU_hours": 0.99, "longest_run": "Our DFT code, r²SCAN+D3 single point (4 atoms, 576 k-points, spin-polarised, light settings): 61 s on 4 vCPUs (AMD EPYC)"}, {"method": "r²SCAN+D4, among collinear orders", "program": "our DFT code", "qualified_as": {"magnetic order": "undecided"}, "values": {"magnetic order": "ferromagnetic"}, "volume_above_measured_percent": 1.0, "vCPU_hours": 1.1, "longest_run": "Our DFT code, r²SCAN+D4 single point (4 atoms, 576 k-points, spin-polarised, light settings): 2.2 min on 4 vCPUs (Intel Xeon)"}, {"method": "r²SCAN+rVV10, among collinear orders", "program": "our DFT code", "qualified_as": {"magnetic order": "undecided"}, "values": {"magnetic order": "ferromagnetic"}, "volume_above_measured_percent": -0.2, "vCPU_hours": 0.96, "longest_run": "Our DFT code, r²SCAN+rVV10 single point (4 atoms, 576 k-points, spin-polarised, light settings): 59 s on 4 vCPUs (Intel Xeon)"}, {"method": "r²SCAN, among collinear orders", "program": "our DFT code", "qualified_as": {"magnetic order": "undecided"}, "values": {"magnetic order": "ferromagnetic"}, "volume_above_measured_percent": 1.7, "vCPU_hours": 0.84, "longest_run": "Our DFT code, r²SCAN single point (4 atoms, 576 k-points, spin-polarised, light settings): 82 s on 4 vCPUs (Intel Xeon)"}, {"method": "r²SCAN, among collinear orders", "program": "VASP 6.6.1", "qualified_as": {"magnetic order": "undecided"}, "values": {"magnetic order": "ferromagnetic"}, "volume_above_measured_percent": 2.2}, {"method": "SCAN, among collinear orders", "program": "VASP 6.6.1", "qualified_as": {"magnetic order": "undecided"}, "values": {"magnetic order": "ferromagnetic"}, "volume_above_measured_percent": -2.1}], "hybrid functionals": [{"method": "B3LYP, among a few collinear orders from r²SCAN's search", "program": "our DFT code", "qualified_as": {"magnetic order": "undecided"}, "notes": ["In a magnetic alloy or element, B3LYP has several states of the d orbitals, and one of lower symmetry may lie below this one. In our tests in HSE06 one did in four of eight such metals, by 0.04 to 0.21 eV per atom. Opposed spins can themselves lower the symmetry and reach such a state, so the difference between the two orders may be off by as much."], "values": {"magnetic order": "ferromagnetic"}, "volume_above_measured_percent": 5.0, "vCPU_hours": 13, "longest_run": "Our DFT code, B3LYP relaxation (4 atoms, 484 k-points, spin-polarised, 4 steps): 23 min on 16 vCPUs (Intel Xeon)", "notes_on_the_results": {"notes": ["In a metal so small a gain over the state without moments may come from the coarse k-mesh, so that state may be the lower."]}}, {"method": "HSE06+D3, among a few collinear orders from r²SCAN's search", "program": "our DFT code", "qualified_as": {"magnetic order": "undecided"}, "notes": ["In a magnetic alloy or element, HSE06+D3 has several states of the d orbitals, and one of lower symmetry may lie below this one. In our tests in HSE06 one did in four of eight such metals, by 0.04 to 0.21 eV per atom. Opposed spins can themselves lower the symmetry and reach such a state, so the difference between the two orders may be off by as much."], "values": {"magnetic order": "ferromagnetic"}, "volume_above_measured_percent": -2.8, "vCPU_hours": 12, "longest_run": "Our DFT code, HSE06+D3 relaxation (4 atoms, 484 k-points, spin-polarised, 4 steps): 23 min on 16 vCPUs (AMD EPYC)"}, {"method": "HSE06, among a few collinear orders from r²SCAN's search", "program": "our DFT code", "qualified_as": {"magnetic order": "undecided"}, "notes": ["In a magnetic alloy or element, HSE06 has several states of the d orbitals, and one of lower symmetry may lie below this one. In our tests in HSE06 one did in four of eight such metals, by 0.04 to 0.21 eV per atom. Opposed spins can themselves lower the symmetry and reach such a state, so the difference between the two orders may be off by as much."], "values": {"magnetic order": "ferromagnetic"}, "volume_above_measured_percent": 4.1, "vCPU_hours": 11, "longest_run": "Our DFT code, HSE06 relaxation (4 atoms, 484 k-points, spin-polarised, 4 steps): 19 min on 16 vCPUs (AMD EPYC)"}, {"method": "HSEsol, among a few collinear orders from r²SCAN's search", "program": "our DFT code", "qualified_as": {"magnetic order": "undecided"}, "notes": ["In a magnetic alloy or element, HSEsol has several states of the d orbitals, and one of lower symmetry may lie below this one. In our tests in HSE06 one did in four of eight such metals, by 0.04 to 0.21 eV per atom. Opposed spins can themselves lower the symmetry and reach such a state, so the difference between the two orders may be off by as much."], "values": {"magnetic order": "ferromagnetic"}, "volume_above_measured_percent": -0.3, "vCPU_hours": 12, "longest_run": "Our DFT code, HSEsol relaxation (4 atoms, 484 k-points, spin-polarised, 4 steps): 24 min on 16 vCPUs (Intel Xeon)"}, {"method": "PBE0, among a few collinear orders from r²SCAN's search", "program": "our DFT code", "qualified_as": {"magnetic order": "undecided"}, "notes": ["In a magnetic alloy or element, PBE0 has several states of the d orbitals, and one of lower symmetry may lie below this one. In our tests in HSE06 one did in four of eight such metals, by 0.04 to 0.21 eV per atom. Opposed spins can themselves lower the symmetry and reach such a state, so the difference between the two orders may be off by as much."], "values": {"magnetic order": "ferromagnetic"}, "volume_above_measured_percent": 4.2, "vCPU_hours": 48, "longest_run": "Our DFT code, PBE0 relaxation (4 atoms, 484 k-points, spin-polarised, 5 steps): 65 min on 16 vCPUs (Intel Xeon)"}, {"method": "r²SCAN0, among a few collinear orders from r²SCAN's search", "program": "our DFT code", "qualified_as": {"magnetic order": "undecided"}, "notes": ["In a magnetic alloy or element, r²SCAN0 has several states of the d orbitals, and one of lower symmetry may lie below this one. In our tests in HSE06 one did in four of eight such metals, by 0.04 to 0.21 eV per atom. Opposed spins can themselves lower the symmetry and reach such a state, so the difference between the two orders may be off by as much."], "values": {"magnetic order": "ferromagnetic"}, "volume_above_measured_percent": 4.2, "vCPU_hours": 9.6, "longest_run": "Our DFT code, r²SCAN0 relaxation (4 atoms, 484 k-points, spin-polarised, 5 steps): 16 min on 16 vCPUs (AMD EPYC)"}, {"method": "r²SCANh, among a few collinear orders from r²SCAN's search", "program": "our DFT code", "qualified_as": {"magnetic order": "undecided"}, "notes": ["In a magnetic alloy or element, r²SCANh has several states of the d orbitals, and one of lower symmetry may lie below this one. In our tests in HSE06 one did in four of eight such metals, by 0.04 to 0.21 eV per atom. Opposed spins can themselves lower the symmetry and reach such a state, so the difference between the two orders may be off by as much."], "values": {"magnetic order": "ferromagnetic"}, "volume_above_measured_percent": 3.0, "vCPU_hours": 11, "longest_run": "Our DFT code, r²SCANh relaxation (2 atoms, 968 k-points, spin-polarised, 4 steps): 18 min on 16 vCPUs (Intel Xeon)"}]}}